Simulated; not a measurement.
{"formula": "PbTaSe2", "space_group": "P-6m2", "property": "Sommerfeld coefficient", "units": {"Sommerfeld coefficient": "mJ/(mol K²)"}, "notes": ["A measured coefficient includes the enhancement of the electrons' mass by phonons and by spin fluctuations.", "The measured volume is a single paper's, mostly at room temperature, and other papers' can differ from it by 1 or 2%.", "A value from a ground state's bands leaves out spin–orbit coupling.", "The starting structure is a measured one from the Crystallography Open Database, with 4 atoms in the primitive cell.", "A method without structure_from relaxed the crystal itself. Its time sums all of its runs on this crystal, with any search of magnetic orders. A method with structure_from starts from that ground state, whose runs its time leaves out, and so does one with relaxed_again_from, which then relaxes the crystal by its own method. Runs on elements and free atoms, which many crystals share, are mostly left out too. Machines differ, so like runs' times can differ severalfold. K-points are counted before symmetry."], "measured": [{"quantity": "Sommerfeld coefficient", "value": 5.96, "conditions": "from the heat capacity, on a single crystal", "source": "Sankar et al., arXiv:1511.05295, 2015"}], "calculated": {"the local density approximation": [{"method": "LDA's bands alone, averaged over about 0.1 eV", "program": "our DFT code", "values": {"Sommerfeld coefficient": 4.19}, "minus_measured": {"Sommerfeld coefficient": -1.77}, "volume_above_measured_percent": -3.5, "magnetic_order": "none", "vCPU_hours": 0.074, "longest_run": "Our DFT code, LDA relaxation (4 atoms, 2,800 k-points, 6 steps): 25 s on 4 vCPUs (AMD EPYC)"}], "GGAs": [{"method": "AM05's bands alone, averaged over about 0.1 eV", "program": "VASP 6.6.1", "values": {"Sommerfeld coefficient": 4.27}, "minus_measured": {"Sommerfeld coefficient": -1.69}, "volume_above_measured_percent": -0.7, "magnetic_order": "none"}, {"method": "BLYP's bands alone, averaged over about 0.1 eV", "program": "our DFT code", "values": {"Sommerfeld coefficient": 4.61}, "minus_measured": {"Sommerfeld coefficient": -1.35}, "volume_above_measured_percent": 11.7, "magnetic_order": "none", "vCPU_hours": 0.15, "longest_run": "Our DFT code, BLYP relaxation (4 atoms, 2,527 k-points, 5 steps): 20 s on 4 vCPUs (AMD EPYC)"}, {"method": "PBE's bands alone, averaged over about 0.1 eV", "program": "our DFT code", "values": {"Sommerfeld coefficient": 4.57}, "minus_measured": {"Sommerfeld coefficient": -1.39}, "volume_above_measured_percent": 4.1, "magnetic_order": "none", "vCPU_hours": 0.087, "longest_run": "Our DFT code, PBE relaxation (4 atoms, 2,527 k-points, 5 steps): 22 s on 4 vCPUs (AMD EPYC)"}, {"method": "PBEsol's bands alone, averaged over about 0.1 eV", "program": "our DFT code", "values": {"Sommerfeld coefficient": 4.3}, "minus_measured": {"Sommerfeld coefficient": -1.66}, "volume_above_measured_percent": -1.1, "magnetic_order": "none", "vCPU_hours": 0.08, "longest_run": "Our DFT code, PBEsol relaxation (4 atoms, 2,527 k-points, 4 steps): 18 s on 4 vCPUs (AMD EPYC)"}, {"method": "revPBE's bands alone, averaged over about 0.1 eV", "program": "our DFT code", "values": {"Sommerfeld coefficient": 4.66}, "minus_measured": {"Sommerfeld coefficient": -1.3}, "volume_above_measured_percent": 6.5, "magnetic_order": "none", "vCPU_hours": 0.16, "longest_run": "Our DFT code, revPBE relaxation (4 atoms, 2,527 k-points, 5 steps): 23 s on 4 vCPUs (AMD EPYC)"}, {"method": "RPBE's bands alone, averaged over about 0.1 eV", "program": "our DFT code", "values": {"Sommerfeld coefficient": 4.69}, "minus_measured": {"Sommerfeld coefficient": -1.27}, "volume_above_measured_percent": 7.5, "magnetic_order": "none", "vCPU_hours": 0.15, "longest_run": "Our DFT code, RPBE relaxation (4 atoms, 2,527 k-points, 5 steps): 23 s on 4 vCPUs (AMD EPYC)"}], "GGAs with dispersion forces": [{"method": "BEEF-vdW's bands alone, averaged over about 0.1 eV", "program": "VASP 6.6.1", "values": {"Sommerfeld coefficient": 4.73}, "minus_measured": {"Sommerfeld coefficient": -1.23}, "volume_above_measured_percent": 5.8, "magnetic_order": "none"}, {"method": "optB86b-vdW's bands alone, averaged over about 0.1 eV", "program": "VASP 6.6.1", "values": {"Sommerfeld coefficient": 4.51}, "minus_measured": {"Sommerfeld coefficient": -1.45}, "volume_above_measured_percent": 1.5, "magnetic_order": "none"}, {"method": "optB88-vdW's bands alone, averaged over about 0.1 eV", "program": "VASP 6.6.1", "values": {"Sommerfeld coefficient": 4.7}, "minus_measured": {"Sommerfeld coefficient": -1.26}, "volume_above_measured_percent": 3.7, "magnetic_order": "none"}, {"method": "PBE+D3's bands alone, averaged over about 0.1 eV", "program": "our DFT code", "values": {"Sommerfeld coefficient": 4.4}, "minus_measured": {"Sommerfeld coefficient": -1.56}, "volume_above_measured_percent": -0.6, "magnetic_order": "none", "vCPU_hours": 0.081, "longest_run": "Our DFT code, PBE+D3 relaxation (4 atoms, 2,527 k-points, 4 steps): 18 s on 4 vCPUs (AMD EPYC)"}, {"method": "rev-vdW-DF2's bands alone, averaged over about 0.1 eV", "program": "VASP 6.6.1", "values": {"Sommerfeld coefficient": 4.51}, "minus_measured": {"Sommerfeld coefficient": -1.45}, "volume_above_measured_percent": 1.8, "magnetic_order": "none"}, {"method": "revPBE+D3's bands alone, averaged over about 0.1 eV", "program": "our DFT code", "values": {"Sommerfeld coefficient": 4.33}, "minus_measured": {"Sommerfeld coefficient": -1.63}, "volume_above_measured_percent": -2.3, "magnetic_order": "none", "vCPU_hours": 0.092, "longest_run": "Our DFT code, revPBE+D3 relaxation (4 atoms, 2,800 k-points, 6 steps): 24 s on 4 vCPUs (AMD EPYC)"}, {"method": "rVV10's bands alone, averaged over about 0.1 eV", "program": "VASP 6.6.1", "values": {"Sommerfeld coefficient": 4.76}, "minus_measured": {"Sommerfeld coefficient": -1.2}, "volume_above_measured_percent": 6.3, "magnetic_order": "none"}, {"method": "vdW-DF-cx's bands alone, averaged over about 0.1 eV", "program": "VASP 6.6.1", "values": {"Sommerfeld coefficient": 4.38}, "minus_measured": {"Sommerfeld coefficient": -1.58}, "volume_above_measured_percent": -0.3, "magnetic_order": "none"}, {"method": "vdW-DF2's bands alone, averaged over about 0.1 eV", "program": "VASP 6.6.1", "values": {"Sommerfeld coefficient": 5.38}, "minus_measured": {"Sommerfeld coefficient": -0.58}, "volume_above_measured_percent": 14.5, "magnetic_order": "none"}, {"method": "vdW-DF3-opt2's bands alone, averaged over about 0.1 eV", "program": "VASP 6.6.1", "values": {"Sommerfeld coefficient": 4.49}, "minus_measured": {"Sommerfeld coefficient": -1.47}, "volume_above_measured_percent": 1.3, "magnetic_order": "none"}], "meta-GGAs": [{"method": "LAK's bands alone, averaged over about 0.1 eV", "program": "VASP 6.6.1", "values": {"Sommerfeld coefficient": 4.39}, "minus_measured": {"Sommerfeld coefficient": -1.57}, "volume_above_measured_percent": 8.4, "magnetic_order": "none"}, {"method": "MS2's bands alone, averaged over about 0.1 eV", "program": "VASP 6.6.1", "values": {"Sommerfeld coefficient": 4.08}, "minus_measured": {"Sommerfeld coefficient": -1.88}, "volume_above_measured_percent": -0.2, "magnetic_order": "none"}, {"method": "OFR2's bands alone, averaged over about 0.1 eV", "program": "VASP 6.6.1", "values": {"Sommerfeld coefficient": 4.23}, "minus_measured": {"Sommerfeld coefficient": -1.73}, "volume_above_measured_percent": -0.7, "magnetic_order": "none"}, {"method": "revTPSS's bands alone, averaged over about 0.1 eV", "program": "VASP 6.6.1", "values": {"Sommerfeld coefficient": 4.23}, "minus_measured": {"Sommerfeld coefficient": -1.73}, "volume_above_measured_percent": 0.1, "magnetic_order": "none"}, {"method": "r²SCAN's bands alone, averaged over about 0.1 eV", "program": "our DFT code", "values": {"Sommerfeld coefficient": 4.16}, "minus_measured": {"Sommerfeld coefficient": -1.8}, "volume_above_measured_percent": 2.3, "magnetic_order": "none", "vCPU_hours": 0.2, "longest_run": "Our DFT code, r²SCAN single point with density of states (4 atoms, 1,734 k-points): 22 s on 4 vCPUs (AMD EPYC)"}, {"method": "r²SCAN's bands alone, averaged over about 0.1 eV", "program": "VASP 6.6.1", "values": {"Sommerfeld coefficient": 4.05}, "minus_measured": {"Sommerfeld coefficient": -1.91}, "volume_above_measured_percent": 2.3, "magnetic_order": "none"}, {"method": "r²SCAN+D3's bands alone, averaged over about 0.1 eV", "program": "our DFT code", "values": {"Sommerfeld coefficient": 4.07}, "minus_measured": {"Sommerfeld coefficient": -1.89}, "volume_above_measured_percent": 0.3, "magnetic_order": "none", "vCPU_hours": 0.16, "longest_run": "Our DFT code, r²SCAN+D3 relaxation (4 atoms, 2,527 k-points, 4 steps): 18 s on 16 vCPUs (AMD EPYC)"}, {"method": "r²SCAN+D4's bands alone, averaged over about 0.1 eV", "program": "our DFT code", "values": {"Sommerfeld coefficient": 4.11}, "minus_measured": {"Sommerfeld coefficient": -1.85}, "volume_above_measured_percent": 1.2, "magnetic_order": "none", "vCPU_hours": 0.11, "longest_run": "Our DFT code, r²SCAN+D4 single point with band energies (4 atoms, 720 k-points, bands at 184 k-points): 16 s on 4 vCPUs (AMD EPYC)"}, {"method": "r²SCAN+rVV10's bands alone, averaged over about 0.1 eV", "program": "our DFT code", "values": {"Sommerfeld coefficient": 4.07}, "minus_measured": {"Sommerfeld coefficient": -1.89}, "volume_above_measured_percent": 0.5, "magnetic_order": "none", "vCPU_hours": 0.14, "longest_run": "Our DFT code, r²SCAN+rVV10 single point with density of states (4 atoms, 1,734 k-points): 16 s on 4 vCPUs (AMD EPYC)"}, {"method": "SCAN's bands alone, averaged over about 0.1 eV", "program": "VASP 6.6.1", "values": {"Sommerfeld coefficient": 4.14}, "minus_measured": {"Sommerfeld coefficient": -1.82}, "volume_above_measured_percent": 1.1, "magnetic_order": "none"}]}}